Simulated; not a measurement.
{"formula": "MgCO3", "space_group": "R-3c", "property": "formation and cohesive energy", "units": {"formation energy": "eV per atom", "cohesive energy": "eV per atom"}, "notes": ["A measured enthalpy of formation is usually for about 298 K, and from the elements in their standard states. It includes zero-point motion and the heat that the compound and its elements take up from 0 K, which a calculated formation energy leaves out.", "The measured volume is a single paper's, mostly at room temperature, and other papers' can differ from it by 1 or 2%.", "The starting structure is a measured one from the Crystallography Open Database, with 10 atoms in the primitive cell.", "A method without structure_from relaxed the crystal itself. Its time sums all of its runs on this crystal, with any search of magnetic orders. A method with structure_from starts from that ground state, whose runs its time leaves out, and so does one with relaxed_again_from, which then relaxes the crystal by its own method. Runs on elements and free atoms, which many crystals share, are mostly left out too. Machines differ, so like runs' times can differ severalfold. K-points are counted before symmetry."], "measured": [{"quantity": "enthalpy of formation", "value": -2.305, "conditions": "at 298 K, from aqueous solubility measurements, taken here to be of the form with space group R-3c", "source": "quoted by Alturki, RSC Advances, 2026"}, {"quantity": "cohesive energy", "value": 5.65, "conditions": "as an enthalpy, which we made from the first enthalpy of formation above and the elements' measured enthalpies of atomisation at 298 K", "source": "for the elements, Cox et al., CODATA Key Values for Thermodynamics, 1989", "remark": "Vibrations, and the free atoms' spin–orbit coupling, usually put such a value below the cohesive energy that is calculated without them, most of all with light or with heavy elements."}], "calculated": {"learned potentials": [{"method": "MACE-MPA-0 (a learned potential that was trained on PBE), at its own relaxed structure and not DFT's", "program": "UPET 0.3.1; MACE 0.3.16; ASE 3.30", "values": {"formation energy": -1.977}, "minus_measured": {"formation energy": 0.328}, "vCPU_hours": 0.46, "longest_run": "The learned potentials MACE-MPA-0, PET-MAD, PET-OMat and PET-OMATPES, relaxation in each (8 atoms): 48 s on 4 vCPUs (AMD EPYC)", "time_is_shared_with": ["PET-MAD", "PET-OMATPES", "PET-OMat"]}, {"method": "PET-MAD (a learned potential that was trained on r²SCAN), at its own relaxed structure and not DFT's", "program": "UPET 0.3.1; MACE 0.3.16; ASE 3.30", "values": {"formation energy": -2.213}, "minus_measured": {"formation energy": 0.092}, "vCPU_hours": 0.46, "longest_run": "The learned potentials MACE-MPA-0, PET-MAD, PET-OMat and PET-OMATPES, relaxation in each (8 atoms): 48 s on 4 vCPUs (AMD EPYC)", "time_is_shared_with": ["PET-OMATPES", "PET-OMat", "MACE-MPA-0"]}, {"method": "PET-OMat (a learned potential that was trained on PBE), at its own relaxed structure and not DFT's", "program": "UPET 0.3.1; MACE 0.3.16; ASE 3.30", "values": {"formation energy": -2.03}, "minus_measured": {"formation energy": 0.275}, "vCPU_hours": 0.46, "longest_run": "The learned potentials MACE-MPA-0, PET-MAD, PET-OMat and PET-OMATPES, relaxation in each (8 atoms): 48 s on 4 vCPUs (AMD EPYC)", "time_is_shared_with": ["PET-MAD", "PET-OMATPES", "MACE-MPA-0"]}, {"method": "PET-OMATPES (a learned potential that was trained on r²SCAN), at its own relaxed structure and not DFT's", "program": "UPET 0.3.1; MACE 0.3.16; ASE 3.30", "values": {"formation energy": -2.173}, "minus_measured": {"formation energy": 0.132}, "vCPU_hours": 0.46, "longest_run": "The learned potentials MACE-MPA-0, PET-MAD, PET-OMat and PET-OMATPES, relaxation in each (8 atoms): 48 s on 4 vCPUs (AMD EPYC)", "time_is_shared_with": ["PET-MAD", "PET-OMat", "MACE-MPA-0"]}], "the local density approximation": [{"method": "LDA", "program": "our DFT code", "notes": ["Its PAW files were made for PBE, and in tests two programs' LDA formation energies typically differed by 0.01 eV per atom, and by 0.02 in oxides."], "values": {"formation energy": -2.364}, "minus_measured": {"formation energy": -0.059}, "volume_above_measured_percent": -4.4, "vCPU_hours": 0.051, "longest_run": "Our DFT code, LDA single point (10 atoms, 100 k-points, spin-polarised): 14 s on 4 vCPUs (Intel Xeon)"}], "GGAs": [{"method": "BLYP", "program": "our DFT code", "values": {"formation energy": -2.09}, "minus_measured": {"formation energy": 0.215}, "volume_above_measured_percent": 5.7, "vCPU_hours": 0.069, "longest_run": "Our DFT code, BLYP relaxation (10 atoms, 100 k-points, 8 steps): 41 s on 4 vCPUs (Intel Xeon)"}, {"method": "PBE", "program": "VASP 6.6.1", "values": {"formation energy": -2.028}, "minus_measured": {"formation energy": 0.277}, "volume_above_measured_percent": 3.7}, {"method": "PBE", "program": "our DFT code", "values": {"formation energy": -2.031}, "minus_measured": {"formation energy": 0.274}, "volume_above_measured_percent": 3.7, "vCPU_hours": 0.024, "longest_run": "Our DFT code, PBE relaxation (10 atoms, 100 k-points, 5 steps): 5 s on 4 vCPUs (Intel Xeon)"}, {"method": "PBEsol", "program": "our DFT code", "values": {"formation energy": -2.117}, "minus_measured": {"formation energy": 0.188}, "volume_above_measured_percent": 0.0, "vCPU_hours": 0.039, "longest_run": "Our DFT code, PBEsol single point (10 atoms, 100 k-points, spin-polarised): 10 s on 4 vCPUs (Intel Xeon)"}, {"method": "PBEsol", "program": "VASP 6.6.1", "values": {"formation energy": -2.117}, "minus_measured": {"formation energy": 0.188}, "volume_above_measured_percent": 0.2}, {"method": "revPBE", "program": "our DFT code", "values": {"formation energy": -1.893}, "minus_measured": {"formation energy": 0.412}, "volume_above_measured_percent": 7.2, "vCPU_hours": 0.04, "longest_run": "Our DFT code, revPBE relaxation (10 atoms, 100 k-points, 8 steps): 11 s on 4 vCPUs (Intel Xeon)"}, {"method": "RPBE", "program": "our DFT code", "values": {"formation energy": -1.885}, "minus_measured": {"formation energy": 0.42}, "volume_above_measured_percent": 8.2, "vCPU_hours": 0.054, "longest_run": "Our DFT code, RPBE relaxation (10 atoms, 100 k-points, 8 steps): 24 s on 4 vCPUs (Intel Xeon)"}], "GGAs with dispersion forces": [{"method": "BEEF-vdW", "program": "VASP 6.6.1", "values": {"formation energy": -2.058}, "minus_measured": {"formation energy": 0.247}, "volume_above_measured_percent": 4.9}, {"method": "optB86b-vdW", "program": "VASP 6.6.1", "values": {"formation energy": -2.189}, "minus_measured": {"formation energy": 0.116}, "volume_above_measured_percent": 0.9}, {"method": "optB88-vdW", "program": "VASP 6.6.1", "values": {"formation energy": -2.244}, "minus_measured": {"formation energy": 0.061}, "volume_above_measured_percent": 1.1}, {"method": "PBE+D3", "program": "our DFT code", "values": {"formation energy": -2.09}, "minus_measured": {"formation energy": 0.215}, "volume_above_measured_percent": 1.2, "vCPU_hours": 0.022, "longest_run": "Our DFT code, PBE+D3 relaxation (10 atoms, 100 k-points, 5 steps): 6 s on 4 vCPUs (Intel Xeon)"}, {"method": "rev-vdW-DF2", "program": "VASP 6.6.1", "values": {"formation energy": -2.175}, "minus_measured": {"formation energy": 0.13}, "volume_above_measured_percent": 1.1}, {"method": "revPBE+D3", "program": "our DFT code", "values": {"formation energy": -2.012}, "minus_measured": {"formation energy": 0.293}, "volume_above_measured_percent": 1.8, "vCPU_hours": 0.046, "longest_run": "Our DFT code, revPBE+D3 single point with band energies (10 atoms, 108 k-points, bands at 92 k-points): 14 s on 4 vCPUs (Intel Xeon)"}, {"method": "rVV10", "program": "VASP 6.6.1", "values": {"formation energy": -2.185}, "minus_measured": {"formation energy": 0.12}, "volume_above_measured_percent": 2.0}, {"method": "vdW-DF-cx", "program": "VASP 6.6.1", "values": {"formation energy": -2.144}, "minus_measured": {"formation energy": 0.161}, "volume_above_measured_percent": 0.9}, {"method": "vdW-DF2", "program": "VASP 6.6.1", "values": {"formation energy": -2.237}, "minus_measured": {"formation energy": 0.068}, "volume_above_measured_percent": 5.2}, {"method": "vdW-DF3-opt2", "program": "VASP 6.6.1", "values": {"formation energy": -2.206}, "minus_measured": {"formation energy": 0.099}, "volume_above_measured_percent": 0.4}, {"method": "BEEF-vdW, with its ensemble's spread", "program": "VASP 6.6.1", "relaxed_again_from": "r²SCAN", "uncertainty_of_the_calculation": {"formation energy": 0.19}, "values": {"formation energy": -2.058}, "minus_measured": {"formation energy": 0.247}}], "meta-GGAs": [{"method": "LAK", "program": "VASP 6.6.1", "values": {"formation energy": -2.237}, "minus_measured": {"formation energy": 0.068}, "volume_above_measured_percent": -0.3}, {"method": "MS2", "program": "VASP 6.6.1", "values": {"formation energy": -2.083}, "minus_measured": {"formation energy": 0.222}, "volume_above_measured_percent": -0.7}, {"method": "revTPSS", "program": "VASP 6.6.1", "notes": ["In our tests this functional took one or more elements, which it isn't run on, to energies that seem too low by over 0.1 eV per atom. A compound could do the same."], "values": {"formation energy": -2.043}, "minus_measured": {"formation energy": 0.262}, "volume_above_measured_percent": 0.9}, {"method": "r²SCAN", "program": "our DFT code", "values": {"formation energy": -2.211, "cohesive energy": 5.78}, "minus_measured": {"formation energy": 0.094, "cohesive energy": 0.13}, "volume_above_measured_percent": -0.4, "vCPU_hours": 0.096, "longest_run": "Our DFT code, r²SCAN relaxation (10 atoms, 100 k-points, 5 steps): 38 s on 4 vCPUs (Intel Xeon)"}, {"method": "r²SCAN", "program": "VASP 6.6.1", "values": {"formation energy": -2.216, "cohesive energy": 5.76}, "minus_measured": {"formation energy": 0.089, "cohesive energy": 0.11}, "volume_above_measured_percent": -1.0}, {"method": "r²SCAN", "program": "ABINIT 10.8.3", "notes": ["With this program's PAW files, the formation energies of some oxides, nitrides and fluorides lay 0.04 to 0.07 eV per atom from another program's in tests."], "values": {"formation energy": -2.204}, "minus_measured": {"formation energy": 0.101}, "volume_above_measured_percent": 0.0}, {"method": "r²SCAN+D3", "program": "our DFT code", "values": {"formation energy": -2.239}, "minus_measured": {"formation energy": 0.066}, "volume_above_measured_percent": -1.5, "vCPU_hours": 0.071, "longest_run": "Our DFT code, r²SCAN+D3 single point (10 atoms, 100 k-points, spin-polarised): 25 s on 4 vCPUs (Intel Xeon)"}, {"method": "r²SCAN+D4", "program": "our DFT code", "values": {"formation energy": -2.255}, "minus_measured": {"formation energy": 0.05}, "volume_above_measured_percent": -1.2, "vCPU_hours": 0.053, "longest_run": "Our DFT code, r²SCAN+D4 single point (10 atoms, 100 k-points, spin-polarised): 10 s on 4 vCPUs (Intel Xeon)"}, {"method": "r²SCAN+rVV10", "program": "our DFT code", "values": {"formation energy": -2.26, "cohesive energy": 5.87}, "minus_measured": {"formation energy": 0.045, "cohesive energy": 0.22}, "volume_above_measured_percent": -1.5, "vCPU_hours": 0.084, "longest_run": "Our DFT code, r²SCAN+rVV10 relaxation (10 atoms, 100 k-points, 4 steps): 21 s on 4 vCPUs (Intel Xeon)"}, {"method": "SCAN", "program": "VASP 6.6.1", "values": {"formation energy": -2.257}, "minus_measured": {"formation energy": 0.048}, "volume_above_measured_percent": -1.7}], "hybrid functionals": [{"method": "B3LYP", "program": "our DFT code", "values": {"formation energy": -2.203}, "minus_measured": {"formation energy": 0.102}, "volume_above_measured_percent": 2.0, "vCPU_hours": 0.69, "longest_run": "Our DFT code, B3LYP relaxation (10 atoms, 50 k-points, 5 steps): 1.9 min on 16 vCPUs (Intel Xeon)"}, {"method": "HSE06", "program": "our DFT code", "values": {"formation energy": -2.117}, "minus_measured": {"formation energy": 0.188}, "volume_above_measured_percent": 0.3, "vCPU_hours": 0.56, "longest_run": "Our DFT code, HSE06 relaxation (10 atoms, 50 k-points, 5 steps): 86 s on 16 vCPUs (Intel Xeon)"}, {"method": "HSE06", "program": "VASP 6.6.1", "values": {"formation energy": -2.116}, "minus_measured": {"formation energy": 0.189}, "volume_above_measured_percent": 0.5}, {"method": "HSE06+D3", "program": "our DFT code", "values": {"formation energy": -2.168}, "minus_measured": {"formation energy": 0.137}, "volume_above_measured_percent": -2.0, "vCPU_hours": 0.28, "longest_run": "Our DFT code, r²SCAN+rVV10 relaxation (10 atoms, 100 k-points, 4 steps): 21 s on 4 vCPUs (Intel Xeon)"}, {"method": "HSEsol", "program": "our DFT code", "values": {"formation energy": -2.196}, "minus_measured": {"formation energy": 0.109}, "volume_above_measured_percent": -2.3, "vCPU_hours": 0.29, "longest_run": "Our DFT code, r²SCAN relaxation (10 atoms, 100 k-points, 5 steps): 38 s on 4 vCPUs (Intel Xeon)"}, {"method": "PBE0", "program": "our DFT code", "values": {"formation energy": -2.125}, "minus_measured": {"formation energy": 0.18}, "volume_above_measured_percent": 0.2, "vCPU_hours": 0.48, "longest_run": "Our DFT code, PBE0 single point with band energies (10 atoms, 4×4×4 k-mesh, bands at 4 k-points): 57 s on 16 vCPUs (Intel Xeon)"}, {"method": "r²SCAN0", "program": "our DFT code", "values": {"formation energy": -2.248}, "minus_measured": {"formation energy": 0.057}, "volume_above_measured_percent": -2.2, "vCPU_hours": 0.37, "longest_run": "Our DFT code, r²SCAN0 relaxation (10 atoms, 50 k-points, 5 steps): 43 s on 16 vCPUs (AMD EPYC)"}, {"method": "r²SCANh", "program": "our DFT code", "values": {"formation energy": -2.226}, "minus_measured": {"formation energy": 0.079}, "volume_above_measured_percent": -1.1, "vCPU_hours": 0.26, "longest_run": "Our DFT code, r²SCAN relaxation (10 atoms, 100 k-points, 5 steps): 38 s on 4 vCPUs (Intel Xeon)"}], "the RPA": [{"method": "RPA", "program": "VASP 6.6.1", "structure_from": "r²SCAN", "uncertainty_of_the_calculation": {"formation energy": 0.03, "cohesive energy": 0.05}, "notes": ["The RPA's orbitals, r²SCAN's and not PBEsol's, were chosen here partly because they matched measured energies and volumes slightly better, in tests that may have included this crystal."], "values": {"formation energy": -2.24, "cohesive energy": 5.41}, "minus_measured": {"formation energy": 0.06, "cohesive energy": -0.24}}], "quantum Monte Carlo and coupled clusters": [{"method": "AFQMC", "program": "Our DFT code; VASP 6.6.1", "structure_from": "r²SCAN", "uncertainty_of_the_calculation": {"cohesive energy": 0.08}, "notes": ["Our DFT code calculated the energy by auxiliary-field quantum Monte Carlo (AFQMC) for the structure that r²SCAN relaxed, in a supercell of 10 atoms at one k-point, with a basis made from PBEsol's orbitals. VASP carried it to the infinite crystal by the random-phase approximation (RPA) on Hartree–Fock orbitals."], "values": {"cohesive energy": 5.71}, "minus_measured": {"cohesive energy": 0.06}}, {"method": "diffusion Monte Carlo", "program": "QMCPACK 4.4.0; Quantum ESPRESSO 7.5", "structure_from": "r²SCAN", "uncertainty_of_the_calculation": {"cohesive energy": 0.07}, "values": {"cohesive energy": 5.71}, "minus_measured": {"cohesive energy": 0.06}}]}, "without_a_value": [{"methods": ["AM05 in VASP"], "why": "It ran, and gave no value of this that we count. Its report says: Elemental C couldn't be calculated in AM05, so there is no formation energy."}, {"methods": ["r²SCAN-L in VASP"], "why": "Our set-up doesn't run it."}, {"methods": ["OFR2 in VASP"], "why": "Our set-up doesn't run it."}]}